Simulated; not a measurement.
{"formula": "Co2FeSi", "space_group": "Fm-3m", "property": "magnetic order and moments", "units": {"net spin moment": "μB per formula unit"}, "notes": ["A real order can be non-collinear, or repeat over a longer distance than any of the few arrangements that are calculated.", "A measured moment includes the orbital part, which a calculation without spin–orbit coupling leaves out.", "A ground state's magnetic order is among collinear orders.", "A ground state's net spin moment is of the spins alone.", "A hybrid's magnetic order is among a few collinear orders from r²SCAN's search.", "The starting structure is a calculated one from the Materials Project, with 4 atoms in the primitive cell.", "Each ground state has the lowest of a few collinear magnetic orders, which needn't be the real crystal's.", "A method without structure_from relaxed the crystal itself. Its time sums all of its runs on this crystal, with any search of magnetic orders. A method with structure_from starts from that ground state, whose runs its time leaves out, and so does one with relaxed_again_from, which then relaxes the crystal by its own method. Runs on elements and free atoms, which many crystals share, are mostly left out too. Machines differ, so like runs' times can differ severalfold. K-points are counted before symmetry."], "measured": [{"quantity": "magnetic order", "value": "ferromagnetic", "conditions": "at 5 K, by SQUID magnetometry, on a polycrystal", "source": "Wurmehl et al., arXiv:cond-mat/0511463, 2005"}, {"quantity": "net moment", "value": 5.97, "conditions": "at 5 K, by SQUID magnetometry, on a polycrystal", "source": "Wurmehl et al., arXiv:cond-mat/0506729, 2005"}], "calculated": {"the local density approximation": [{"method": "LDA", "program": "our DFT code", "values": {"magnetic order": "ferromagnetic", "net spin moment": 4.85}, "minus_measured": {"net spin moment": -1.12}, "vCPU_hours": 0.48, "longest_run": "Our DFT code, LDA relaxation (16 atoms, 252 k-points, spin-polarised, 4 steps): 28 s on 16 vCPUs (Intel Xeon)"}], "GGAs": [{"method": "AM05", "program": "VASP 6.6.1", "values": {"magnetic order": "ferromagnetic", "net spin moment": 5.22}, "minus_measured": {"net spin moment": -0.75}}, {"method": "BLYP", "program": "our DFT code", "values": {"magnetic order": "ferromagnetic", "net spin moment": 5.48}, "minus_measured": {"net spin moment": -0.49}, "vCPU_hours": 0.59, "longest_run": "Our DFT code, BLYP relaxation (16 atoms, 210 k-points, spin-polarised, 8 steps): 74 s on 16 vCPUs (Intel Xeon)"}, {"method": "PBE", "program": "VASP 6.6.1", "values": {"magnetic order": "ferromagnetic", "net spin moment": 5.5}, "minus_measured": {"net spin moment": -0.47}}, {"method": "PBE", "program": "our DFT code", "values": {"magnetic order": "ferromagnetic", "net spin moment": 5.49}, "minus_measured": {"net spin moment": -0.48}, "vCPU_hours": 0.32, "longest_run": "Our DFT code, PBE single point (8 atoms, 512 k-points, spin-polarised, light settings): 20 s on 4 vCPUs (AMD EPYC)"}, {"method": "PBEsol", "program": "our DFT code", "values": {"magnetic order": "ferromagnetic", "net spin moment": 5.29}, "minus_measured": {"net spin moment": -0.68}, "vCPU_hours": 0.57, "longest_run": "Our DFT code, PBEsol single point (16 atoms, 256 k-points, spin-polarised, light settings): 63 s on 4 vCPUs (Intel Xeon)"}, {"method": "PBEsol", "program": "VASP 6.6.1", "values": {"magnetic order": "ferromagnetic", "net spin moment": 5.3}, "minus_measured": {"net spin moment": -0.67}}, {"method": "revPBE", "program": "our DFT code", "values": {"magnetic order": "ferromagnetic", "net spin moment": 5.58}, "minus_measured": {"net spin moment": -0.39}, "vCPU_hours": 0.47, "longest_run": "Our DFT code, revPBE single point (16 atoms, 256 k-points, spin-polarised, light settings): 62 s on 4 vCPUs (Intel Xeon)"}, {"method": "RPBE", "program": "our DFT code", "values": {"magnetic order": "ferromagnetic", "net spin moment": 5.62}, "minus_measured": {"net spin moment": -0.35}, "vCPU_hours": 0.49, "longest_run": "Our DFT code, RPBE single point (16 atoms, 216 k-points, spin-polarised, light settings): 61 s on 4 vCPUs (Intel Xeon)"}], "GGAs with dispersion forces": [{"method": "BEEF-vdW", "program": "VASP 6.6.1", "values": {"magnetic order": "ferromagnetic", "net spin moment": 5.64}, "minus_measured": {"net spin moment": -0.33}}, {"method": "optB86b-vdW", "program": "VASP 6.6.1", "values": {"magnetic order": "ferromagnetic", "net spin moment": 5.41}, "minus_measured": {"net spin moment": -0.56}}, {"method": "optB88-vdW", "program": "VASP 6.6.1", "values": {"magnetic order": "ferromagnetic", "net spin moment": 5.42}, "minus_measured": {"net spin moment": -0.55}}, {"method": "PBE+D3", "program": "our DFT code", "values": {"magnetic order": "ferromagnetic", "net spin moment": 5.38}, "minus_measured": {"net spin moment": -0.59}, "vCPU_hours": 0.51, "longest_run": "Our DFT code, PBE+D3 single point (16 atoms, 256 k-points, spin-polarised, light settings): 62 s on 4 vCPUs (Intel Xeon)"}, {"method": "rev-vdW-DF2", "program": "VASP 6.6.1", "values": {"magnetic order": "ferromagnetic", "net spin moment": 5.38}, "minus_measured": {"net spin moment": -0.59}}, {"method": "revPBE+D3", "program": "our DFT code", "values": {"magnetic order": "ferromagnetic", "net spin moment": 5.4}, "minus_measured": {"net spin moment": -0.57}, "vCPU_hours": 0.47, "longest_run": "Our DFT code, revPBE+D3 single point (8 atoms, 512 k-points, spin-polarised, light settings): 18 s on 4 vCPUs (AMD EPYC)"}, {"method": "rVV10", "program": "VASP 6.6.1", "values": {"magnetic order": "ferromagnetic", "net spin moment": 5.38}, "minus_measured": {"net spin moment": -0.59}}, {"method": "vdW-DF-cx", "program": "VASP 6.6.1", "values": {"magnetic order": "ferromagnetic", "net spin moment": 5.37}, "minus_measured": {"net spin moment": -0.6}}, {"method": "vdW-DF2", "program": "VASP 6.6.1", "values": {"magnetic order": "ferromagnetic", "net spin moment": 5.47}, "minus_measured": {"net spin moment": -0.5}}, {"method": "vdW-DF3-opt2", "program": "VASP 6.6.1", "values": {"magnetic order": "ferromagnetic", "net spin moment": 5.36}, "minus_measured": {"net spin moment": -0.61}}], "meta-GGAs": [{"method": "LAK", "program": "VASP 6.6.1", "values": {"magnetic order": "ferromagnetic", "net spin moment": 6.0}, "minus_measured": {"net spin moment": 0.03}}, {"method": "MS2", "program": "VASP 6.6.1", "notes": ["In our tests on magnetic metals, MS2's runs in VASP on one structure settled in states up to 0.17 eV per atom apart."], "values": {"magnetic order": "ferromagnetic", "net spin moment": 5.91}, "minus_measured": {"net spin moment": -0.06}}, {"method": "OFR2", "program": "VASP 6.6.1", "values": {"magnetic order": "ferromagnetic", "net spin moment": 5.69}, "minus_measured": {"net spin moment": -0.28}}, {"method": "revTPSS", "program": "VASP 6.6.1", "values": {"magnetic order": "ferromagnetic", "net spin moment": 5.59}, "minus_measured": {"net spin moment": -0.38}}, {"method": "r²SCAN", "program": "our DFT code", "notes": ["In our tests r²SCAN made most magnetic metals' net moments too large, a few by over half. A weak moment can be several times too large, and even a large one may not be real."], "values": {"magnetic order": "ferromagnetic", "net spin moment": 5.98}, "minus_measured": {"net spin moment": 0.01}, "vCPU_hours": 0.55, "longest_run": "Our DFT code, r²SCAN single point (8 atoms, 512 k-points, spin-polarised, light settings): 2.6 min on 4 vCPUs (Intel Xeon 6975P-C)"}, {"method": "r²SCAN", "program": "VASP 6.6.1", "notes": ["In our tests r²SCAN made most magnetic metals' net moments too large, a few by over half. A weak moment can be several times too large, and even a large one may not be real."], "values": {"magnetic order": "ferromagnetic", "net spin moment": 5.98}, "minus_measured": {"net spin moment": 0.01}}, {"method": "r²SCAN", "program": "ABINIT 10.8.3", "notes": ["In our tests r²SCAN made most magnetic metals' net moments too large, a few by over half. A weak moment can be several times too large, and even a large one may not be real."], "values": {"magnetic order": "ferromagnetic", "net spin moment": 5.98}, "minus_measured": {"net spin moment": 0.01}}, {"method": "r²SCAN+D3", "program": "our DFT code", "notes": ["In our tests, without D3, r²SCAN made most magnetic metals' net moments too large, a few by over half. A weak moment can be several times too large, and even a large one may not be real."], "values": {"magnetic order": "ferromagnetic", "net spin moment": 5.97}, "minus_measured": {"net spin moment": 0.0}, "vCPU_hours": 0.74, "longest_run": "Our DFT code, r²SCAN+D3 single point (8 atoms, 512 k-points, spin-polarised, light settings): 2.2 min on 4 vCPUs (AMD EPYC)"}, {"method": "r²SCAN+D4", "program": "our DFT code", "notes": ["In our tests, without D4, r²SCAN made most magnetic metals' net moments too large, a few by over half. A weak moment can be several times too large, and even a large one may not be real."], "values": {"magnetic order": "ferromagnetic", "net spin moment": 5.98}, "minus_measured": {"net spin moment": 0.01}, "vCPU_hours": 0.8, "longest_run": "Our DFT code, r²SCAN+D4 single point (8 atoms, 512 k-points, spin-polarised, light settings): 2.9 min on 4 vCPUs (AMD EPYC)"}, {"method": "r²SCAN+rVV10", "program": "our DFT code", "notes": ["In our tests, without rVV10, r²SCAN made most magnetic metals' net moments too large, a few by over half. A weak moment can be several times too large, and even a large one may not be real."], "values": {"magnetic order": "ferromagnetic", "net spin moment": 5.98}, "minus_measured": {"net spin moment": 0.01}, "vCPU_hours": 0.77, "longest_run": "Our DFT code, r²SCAN+rVV10 single point (8 atoms, 512 k-points, spin-polarised, light settings): 95 s on 4 vCPUs (AMD EPYC)"}], "hybrid functionals": [{"method": "B3LYP", "program": "our DFT code", "notes": ["In a magnetic alloy or element, B3LYP has several states of the d orbitals, and one of lower symmetry may lie below this one. In our tests in HSE06 one did in four of eight such metals, by 0.04 to 0.21 eV per atom. Opposed spins can themselves lower the symmetry and reach such a state, so the difference between the two orders may be off by as much."], "values": {"magnetic order": "ferromagnetic", "net spin moment": 6.0}, "minus_measured": {"net spin moment": 0.03}, "vCPU_hours": 11, "longest_run": "Our DFT code, B3LYP relaxation (8 atoms, 256 k-points, spin-polarised, 7 steps): 18 min on 16 vCPUs (AMD EPYC)"}, {"method": "HSE06", "program": "our DFT code", "notes": ["In a magnetic alloy or element, HSE06 has several states of the d orbitals, and one of lower symmetry may lie below this one. In our tests in HSE06 one did in four of eight such metals, by 0.04 to 0.21 eV per atom. Opposed spins can themselves lower the symmetry and reach such a state, so the difference between the two orders may be off by as much."], "values": {"magnetic order": "ferromagnetic", "net spin moment": 6.0}, "minus_measured": {"net spin moment": 0.03}, "vCPU_hours": 7.9, "longest_run": "Our DFT code, HSE06 relaxation (8 atoms, 256 k-points, spin-polarised, 5 steps): 13 min on 16 vCPUs (Intel Xeon)"}, {"method": "HSE06+D3", "program": "our DFT code", "notes": ["In a magnetic alloy or element, HSE06+D3 has several states of the d orbitals, and one of lower symmetry may lie below this one. In our tests in HSE06 one did in four of eight such metals, by 0.04 to 0.21 eV per atom. Opposed spins can themselves lower the symmetry and reach such a state, so the difference between the two orders may be off by as much."], "values": {"magnetic order": "ferromagnetic", "net spin moment": 6.0}, "minus_measured": {"net spin moment": 0.03}, "vCPU_hours": 4.4, "longest_run": "Our DFT code, HSE06+D3 relaxation (8 atoms, 256 k-points, spin-polarised, 4 steps): 4.8 min on 16 vCPUs (AMD EPYC)"}, {"method": "HSEsol", "program": "our DFT code", "notes": ["In a magnetic alloy or element, HSEsol has several states of the d orbitals, and one of lower symmetry may lie below this one. In our tests in HSE06 one did in four of eight such metals, by 0.04 to 0.21 eV per atom. Opposed spins can themselves lower the symmetry and reach such a state, so the difference between the two orders may be off by as much."], "values": {"magnetic order": "ferromagnetic", "net spin moment": 6.0}, "minus_measured": {"net spin moment": 0.03}, "vCPU_hours": 6.2, "longest_run": "Our DFT code, HSEsol relaxation (8 atoms, 256 k-points, spin-polarised, 4 steps): 6.0 min on 16 vCPUs (AMD EPYC)"}, {"method": "PBE0", "program": "our DFT code", "notes": ["In a magnetic alloy or element, PBE0 has several states of the d orbitals, and one of lower symmetry may lie below this one. In our tests in HSE06 one did in four of eight such metals, by 0.04 to 0.21 eV per atom. Opposed spins can themselves lower the symmetry and reach such a state, so the difference between the two orders may be off by as much."], "values": {"magnetic order": "ferromagnetic", "net spin moment": 6.0}, "minus_measured": {"net spin moment": 0.03}, "vCPU_hours": 9.3, "longest_run": "Our DFT code, PBE0 relaxation (8 atoms, 256 k-points, spin-polarised, 5 steps): 15 min on 16 vCPUs (Intel Xeon)"}, {"method": "r²SCAN0", "program": "our DFT code", "notes": ["In a magnetic alloy or element, r²SCAN0 has several states of the d orbitals, and one of lower symmetry may lie below this one. In our tests in HSE06 one did in four of eight such metals, by 0.04 to 0.21 eV per atom. Opposed spins can themselves lower the symmetry and reach such a state, so the difference between the two orders may be off by as much."], "values": {"magnetic order": "ferromagnetic", "net spin moment": 6.0}, "minus_measured": {"net spin moment": 0.03}, "vCPU_hours": 7.9, "longest_run": "Our DFT code, r²SCAN0 relaxation (8 atoms, 256 k-points, spin-polarised, 5 steps): 12 min on 16 vCPUs (Intel Xeon)"}, {"method": "r²SCANh", "program": "our DFT code", "notes": ["In a magnetic alloy or element, r²SCANh has several states of the d orbitals, and one of lower symmetry may lie below this one. In our tests in HSE06 one did in four of eight such metals, by 0.04 to 0.21 eV per atom. Opposed spins can themselves lower the symmetry and reach such a state, so the difference between the two orders may be off by as much."], "values": {"magnetic order": "ferromagnetic", "net spin moment": 6.0}, "minus_measured": {"net spin moment": 0.03}, "vCPU_hours": 5.6, "longest_run": "Our DFT code, r²SCANh relaxation (8 atoms, 256 k-points, spin-polarised, 4 steps): 8.1 min on 16 vCPUs (Intel Xeon)"}]}, "without_a_value": [{"methods": ["PBE+U in our DFT code"], "why": "Our set-up doesn't run it: PBE+U's Hubbard U and elements' energies were fitted to oxides, and don't hold in an alloy."}, {"methods": ["SCAN in VASP"], "why": "Our set-up doesn't run it."}, {"methods": ["r²SCAN-L in VASP"], "why": "It gave no result. The electrons settled in another state when the bands were calculated."}]}